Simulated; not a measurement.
{"formula": "Nb2AlC", "space_group": "P6_3/mmc", "property": "stiffness", "units": {"bulk modulus": "GPa", "isotropic shear modulus": "GPa", "isotropic Young's modulus": "GPa", "hardness": "GPa"}, "notes": ["Crystals usually soften as they warm, so a modulus that is measured at room temperature tends to lie below the true one at 0 K.", "A hardness depends on the load, and on the sample's defects and grain size.", "Where a quantity has two measured values, the differences are from the first that is of the same thing as the calculation.", "The starting structure is a calculated one from the Materials Project, with 8 atoms in the primitive cell.", "A method without structure_from relaxed the crystal itself. Its time sums all of its runs on this crystal, with any search of magnetic orders. A method with structure_from starts from that ground state, whose runs its time leaves out, and so does one with relaxed_again_from, which then relaxes the crystal by its own method. Runs on elements and free atoms, which many crystals share, are mostly left out too. Machines differ, so like runs' times can differ severalfold. K-points are counted before symmetry."], "notes_on_several_methods": [{"methods": ["B3LYP", "PBE0", "r²SCAN0", "r²SCANh"], "note": "With unscreened exchange a metal's shear constants may be further off."}, {"methods": ["B3LYP", "HSE06", "HSE06+D3", "HSEsol", "PBE0", "r²SCAN0", "r²SCANh"], "note": "Those differ slightly, which adds to the error of any difference between the runs, and can by itself fail a check."}], "caution": "Some of these results are doubtful; see the notes after them.", "measured": [{"quantity": "bulk modulus", "value": 165, "conditions": "from ultrasonic speeds of sound, on a polycrystal", "source": "Hettinger et al., Physical Review B, 2005"}, {"quantity": "isotropic shear modulus", "value": 117, "conditions": "from ultrasonic speeds of sound, on a polycrystal", "source": "Hettinger et al., Physical Review B, 2005"}, {"quantity": "isotropic Young's modulus", "value": 286, "conditions": "from ultrasonic speeds of sound, on a polycrystal", "source": "Hettinger et al., Physical Review B, 2005"}, {"quantity": "isotropic Poisson's ratio", "value": 0.21, "conditions": "from ultrasonic speeds of sound, on a polycrystal", "source": "Hettinger et al., Physical Review B, 2005"}, {"quantity": "hardness", "value": 4.5, "conditions": "roughly, a Vickers hardness, at room temperature, by indentation, on a dense polycrystal", "source": "Zhang et al., Journal of the American Ceramic Society, 2009"}, {"quantity": "hardness", "value": 6.1, "conditions": "slightly poor in aluminium, on a dense polycrystal", "source": "Salama et al., Journal of Alloys and Compounds, 2002"}], "calculated": {"the local density approximation": [{"method": "LDA", "program": "our DFT code", "structure_from": "LDA", "calculation": "small strains", "values": {"bulk modulus": 192, "isotropic shear modulus": 125, "isotropic Young's modulus": 308, "isotropic Poisson's ratio": 0.232}, "minus_measured": {"bulk modulus": 27, "isotropic shear modulus": 8, "isotropic Young's modulus": 22, "isotropic Poisson's ratio": 0.022}, "vCPU_hours": 0.3, "longest_run": "Our DFT code, LDA relaxation in a fixed cell for the elastic constants (8 atoms, 2,420 k-points, 5 steps): 27 s on 16 vCPUs (AMD EPYC)"}], "GGAs": [{"method": "AM05", "program": "VASP 6.6.1", "structure_from": "AM05", "calculation": "small strains", "values": {"bulk modulus": 187, "isotropic shear modulus": 124, "isotropic Young's modulus": 305, "isotropic Poisson's ratio": 0.229}, "minus_measured": {"bulk modulus": 22, "isotropic shear modulus": 7, "isotropic Young's modulus": 19, "isotropic Poisson's ratio": 0.019}}, {"method": "BLYP", "program": "our DFT code", "structure_from": "BLYP", "calculation": "small strains", "values": {"bulk modulus": 156, "isotropic shear modulus": 102, "isotropic Young's modulus": 251, "isotropic Poisson's ratio": 0.232}, "minus_measured": {"bulk modulus": -9, "isotropic shear modulus": -15, "isotropic Young's modulus": -35, "isotropic Poisson's ratio": 0.022}, "vCPU_hours": 0.31, "longest_run": "Our DFT code, BLYP relaxation in a fixed cell for the elastic constants (8 atoms, 2,205 k-points, 4 steps): 29 s on 16 vCPUs (AMD EPYC)"}, {"method": "PBE", "program": "our DFT code", "structure_from": "PBE", "calculation": "small strains", "values": {"bulk modulus": 174, "isotropic shear modulus": 115, "isotropic Young's modulus": 284, "isotropic Poisson's ratio": 0.228}, "minus_measured": {"bulk modulus": 9, "isotropic shear modulus": -2, "isotropic Young's modulus": -2, "isotropic Poisson's ratio": 0.018}, "vCPU_hours": 0.4, "longest_run": "Our DFT code, PBE relaxation in a fixed cell for the elastic constants (8 atoms, 2,420 k-points, 5 steps): 54 s on 16 vCPUs (Intel Xeon)"}, {"method": "PBEsol", "program": "our DFT code", "structure_from": "PBEsol", "calculation": "small strains", "values": {"bulk modulus": 185, "isotropic shear modulus": 122, "isotropic Young's modulus": 300, "isotropic Poisson's ratio": 0.229}, "minus_measured": {"bulk modulus": 20, "isotropic shear modulus": 5, "isotropic Young's modulus": 14, "isotropic Poisson's ratio": 0.019}, "vCPU_hours": 0.39, "longest_run": "Our DFT code, PBEsol relaxation in a fixed cell for the elastic constants (8 atoms, 2,420 k-points, 5 steps): 44 s on 16 vCPUs (AMD EPYC)"}, {"method": "revPBE", "program": "our DFT code", "structure_from": "revPBE", "calculation": "small strains", "values": {"bulk modulus": 169, "isotropic shear modulus": 113, "isotropic Young's modulus": 278, "isotropic Poisson's ratio": 0.226}, "minus_measured": {"bulk modulus": 4, "isotropic shear modulus": -4, "isotropic Young's modulus": -8, "isotropic Poisson's ratio": 0.016}, "vCPU_hours": 0.48, "longest_run": "Our DFT code, revPBE relaxation in a fixed cell for the elastic constants (8 atoms, 2,420 k-points, 4 steps): 47 s on 16 vCPUs (Intel Xeon)"}, {"method": "RPBE", "program": "our DFT code", "structure_from": "RPBE", "calculation": "small strains", "values": {"bulk modulus": 167, "isotropic shear modulus": 112, "isotropic Young's modulus": 275, "isotropic Poisson's ratio": 0.226}, "minus_measured": {"bulk modulus": 2, "isotropic shear modulus": -5, "isotropic Young's modulus": -11, "isotropic Poisson's ratio": 0.016}, "vCPU_hours": 0.51, "longest_run": "Our DFT code, RPBE relaxation in a fixed cell for the elastic constants (8 atoms, 2,420 k-points, 4 steps): 58 s on 16 vCPUs (Intel Xeon)"}], "GGAs with dispersion forces": [{"method": "BEEF-vdW", "program": "VASP 6.6.1", "structure_from": "BEEF-vdW", "calculation": "small strains", "values": {"bulk modulus": 176, "isotropic shear modulus": 116, "isotropic Young's modulus": 285, "isotropic Poisson's ratio": 0.231}, "minus_measured": {"bulk modulus": 11, "isotropic shear modulus": -1, "isotropic Young's modulus": -1, "isotropic Poisson's ratio": 0.021}}, {"method": "optB86b-vdW", "program": "VASP 6.6.1", "structure_from": "optB86b-vdW", "calculation": "small strains", "values": {"bulk modulus": 181, "isotropic shear modulus": 117, "isotropic Young's modulus": 289, "isotropic Poisson's ratio": 0.233}, "minus_measured": {"bulk modulus": 16, "isotropic shear modulus": 0, "isotropic Young's modulus": 3, "isotropic Poisson's ratio": 0.023}}, {"method": "optB88-vdW", "program": "VASP 6.6.1", "structure_from": "optB88-vdW", "calculation": "small strains", "values": {"bulk modulus": 175, "isotropic shear modulus": 112, "isotropic Young's modulus": 278, "isotropic Poisson's ratio": 0.235}, "minus_measured": {"bulk modulus": 10, "isotropic shear modulus": -5, "isotropic Young's modulus": -8, "isotropic Poisson's ratio": 0.025}}, {"method": "PBE+D3", "program": "our DFT code", "structure_from": "PBE+D3", "calculation": "small strains", "values": {"bulk modulus": 188, "isotropic shear modulus": 123, "isotropic Young's modulus": 304, "isotropic Poisson's ratio": 0.231}, "minus_measured": {"bulk modulus": 23, "isotropic shear modulus": 6, "isotropic Young's modulus": 18, "isotropic Poisson's ratio": 0.021}, "vCPU_hours": 0.34, "longest_run": "Our DFT code, PBE+D3 relaxation in a fixed cell for the elastic constants (8 atoms, 2,420 k-points, 4 steps): 46 s on 16 vCPUs (AMD EPYC)"}, {"method": "rev-vdW-DF2", "program": "VASP 6.6.1", "structure_from": "rev-vdW-DF2", "calculation": "small strains", "values": {"bulk modulus": 180, "isotropic shear modulus": 117, "isotropic Young's modulus": 288, "isotropic Poisson's ratio": 0.232}, "minus_measured": {"bulk modulus": 15, "isotropic shear modulus": 0, "isotropic Young's modulus": 2, "isotropic Poisson's ratio": 0.022}}, {"method": "revPBE+D3", "program": "our DFT code", "structure_from": "revPBE+D3", "calculation": "small strains", "values": {"bulk modulus": 195, "isotropic shear modulus": 128, "isotropic Young's modulus": 316, "isotropic Poisson's ratio": 0.23}, "minus_measured": {"bulk modulus": 30, "isotropic shear modulus": 11, "isotropic Young's modulus": 30, "isotropic Poisson's ratio": 0.02}, "vCPU_hours": 0.45, "longest_run": "Our DFT code, revPBE+D3 relaxation in a fixed cell for the elastic constants (8 atoms, 2,420 k-points, 4 steps): 45 s on 16 vCPUs (Intel Xeon)"}, {"method": "rVV10", "program": "VASP 6.6.1", "structure_from": "rVV10", "calculation": "small strains", "values": {"bulk modulus": 174, "isotropic shear modulus": 112, "isotropic Young's modulus": 277, "isotropic Poisson's ratio": 0.235}, "minus_measured": {"bulk modulus": 9, "isotropic shear modulus": -5, "isotropic Young's modulus": -9, "isotropic Poisson's ratio": 0.025}}, {"method": "vdW-DF-cx", "program": "VASP 6.6.1", "structure_from": "vdW-DF-cx", "calculation": "small strains", "values": {"bulk modulus": 184, "isotropic shear modulus": 120, "isotropic Young's modulus": 295, "isotropic Poisson's ratio": 0.233}, "minus_measured": {"bulk modulus": 19, "isotropic shear modulus": 3, "isotropic Young's modulus": 9, "isotropic Poisson's ratio": 0.023}}, {"method": "vdW-DF2", "program": "VASP 6.6.1", "structure_from": "vdW-DF2", "calculation": "small strains", "values": {"bulk modulus": 155, "isotropic shear modulus": 99.5, "isotropic Young's modulus": 246, "isotropic Poisson's ratio": 0.236}, "minus_measured": {"bulk modulus": -10, "isotropic shear modulus": -17.5, "isotropic Young's modulus": -40, "isotropic Poisson's ratio": 0.026}}, {"method": "vdW-DF3-opt2", "program": "VASP 6.6.1", "structure_from": "vdW-DF3-opt2", "calculation": "small strains", "values": {"bulk modulus": 181, "isotropic shear modulus": 118, "isotropic Young's modulus": 290, "isotropic Poisson's ratio": 0.233}, "minus_measured": {"bulk modulus": 16, "isotropic shear modulus": 1, "isotropic Young's modulus": 4, "isotropic Poisson's ratio": 0.023}}], "meta-GGAs": [{"method": "LAK", "program": "VASP 6.6.1", "structure_from": "LAK", "calculation": "small strains", "values": {"bulk modulus": 181, "isotropic shear modulus": 118, "isotropic Young's modulus": 292, "isotropic Poisson's ratio": 0.231}, "minus_measured": {"bulk modulus": 16, "isotropic shear modulus": 1, "isotropic Young's modulus": 6, "isotropic Poisson's ratio": 0.021}}, {"method": "MS2", "program": "VASP 6.6.1", "structure_from": "MS2", "calculation": "small strains", "values": {"bulk modulus": 185, "isotropic shear modulus": 123, "isotropic Young's modulus": 302, "isotropic Poisson's ratio": 0.229}, "minus_measured": {"bulk modulus": 20, "isotropic shear modulus": 6, "isotropic Young's modulus": 16, "isotropic Poisson's ratio": 0.019}}, {"method": "OFR2", "program": "VASP 6.6.1", "structure_from": "OFR2", "calculation": "small strains", "values": {"bulk modulus": 186, "isotropic shear modulus": 118, "isotropic Young's modulus": 292, "isotropic Poisson's ratio": 0.238}, "minus_measured": {"bulk modulus": 21, "isotropic shear modulus": 1, "isotropic Young's modulus": 6, "isotropic Poisson's ratio": 0.028}}, {"method": "revTPSS", "program": "VASP 6.6.1", "structure_from": "revTPSS", "calculation": "small strains", "values": {"bulk modulus": 186, "isotropic shear modulus": 122, "isotropic Young's modulus": 301, "isotropic Poisson's ratio": 0.23}, "minus_measured": {"bulk modulus": 21, "isotropic shear modulus": 5, "isotropic Young's modulus": 15, "isotropic Poisson's ratio": 0.02}}, {"method": "r²SCAN", "program": "our DFT code", "structure_from": "r²SCAN", "calculation": "small strains", "values": {"bulk modulus": 186, "isotropic shear modulus": 120, "isotropic Young's modulus": 296, "isotropic Poisson's ratio": 0.234}, "minus_measured": {"bulk modulus": 21, "isotropic shear modulus": 3, "isotropic Young's modulus": 10, "isotropic Poisson's ratio": 0.024}, "vCPU_hours": 0.29, "H100_GPU_hours": 0.0067, "longest_run": "Our DFT code, r²SCAN relaxation in a fixed cell for the elastic constants (8 atoms, 2,420 k-points, 4 steps): 54 s on 4 vCPUs (Intel Xeon 6975P-C)"}, {"method": "r²SCAN", "program": "VASP 6.6.1", "structure_from": "r²SCAN", "calculation": "small strains", "values": {"bulk modulus": 186, "isotropic shear modulus": 120, "isotropic Young's modulus": 296, "isotropic Poisson's ratio": 0.234}, "minus_measured": {"bulk modulus": 21, "isotropic shear modulus": 3, "isotropic Young's modulus": 10, "isotropic Poisson's ratio": 0.024}}, {"method": "r²SCAN+D3", "program": "our DFT code", "structure_from": "r²SCAN+D3", "calculation": "small strains", "values": {"bulk modulus": 192, "isotropic shear modulus": 124, "isotropic Young's modulus": 305, "isotropic Poisson's ratio": 0.234}, "minus_measured": {"bulk modulus": 27, "isotropic shear modulus": 7, "isotropic Young's modulus": 19, "isotropic Poisson's ratio": 0.024}, "vCPU_hours": 0.95, "longest_run": "Our DFT code, r²SCAN+D3 relaxation in a fixed cell for the elastic constants (8 atoms, 2,420 k-points, 5 steps): 88 s on 16 vCPUs (Intel Xeon)"}, {"method": "r²SCAN+D4", "program": "our DFT code", "structure_from": "r²SCAN+D4", "calculation": "small strains", "values": {"bulk modulus": 188, "isotropic shear modulus": 122, "isotropic Young's modulus": 300, "isotropic Poisson's ratio": 0.234}, "minus_measured": {"bulk modulus": 23, "isotropic shear modulus": 5, "isotropic Young's modulus": 14, "isotropic Poisson's ratio": 0.024}, "vCPU_hours": 0.74, "longest_run": "Our DFT code, r²SCAN+D4 relaxation in a fixed cell for the elastic constants (8 atoms, 2,420 k-points, 5 steps): 93 s on 16 vCPUs (Intel Xeon)"}, {"method": "r²SCAN+rVV10", "program": "our DFT code", "structure_from": "r²SCAN+rVV10", "calculation": "small strains", "values": {"bulk modulus": 188, "isotropic shear modulus": 122, "isotropic Young's modulus": 300, "isotropic Poisson's ratio": 0.235}, "minus_measured": {"bulk modulus": 23, "isotropic shear modulus": 5, "isotropic Young's modulus": 14, "isotropic Poisson's ratio": 0.025}, "vCPU_hours": 0.78, "longest_run": "Our DFT code, r²SCAN+rVV10 relaxation in a fixed cell for the elastic constants (8 atoms, 2,420 k-points, 5 steps): 93 s on 16 vCPUs (Intel Xeon)"}, {"method": "SCAN", "program": "VASP 6.6.1", "structure_from": "SCAN", "calculation": "small strains", "values": {"bulk modulus": 187, "isotropic shear modulus": 120, "isotropic Young's modulus": 296, "isotropic Poisson's ratio": 0.237}, "minus_measured": {"bulk modulus": 22, "isotropic shear modulus": 3, "isotropic Young's modulus": 10, "isotropic Poisson's ratio": 0.027}}], "hybrid functionals": [{"method": "B3LYP", "program": "our DFT code", "structure_from": "B3LYP", "calculation": "small strains in a hybrid", "notes": ["Our DFT code strained the relaxed crystal in B3LYP. Its stresses are corrected for a coarse k-mesh by runs of r²SCAN."], "caution": "Some of these results are doubtful; see the notes after them.", "values": {"bulk modulus": 163, "isotropic shear modulus": 115, "isotropic Young's modulus": 279, "isotropic Poisson's ratio": 0.214}, "minus_measured": {"bulk modulus": -2, "isotropic shear modulus": -2, "isotropic Young's modulus": -7, "isotropic Poisson's ratio": 0.004}, "vCPU_hours": 4.8, "longest_run": "Our DFT code, B3LYP relaxation in a fixed cell for the elastic constants (8 atoms, 128 k-points, 6 steps): 3.6 min on 16 vCPUs (Intel Xeon)", "notes_on_the_results": {"notes": ["With 243 k-points on the coarse mesh in place of 128, the bulk and shear moduli are 164 and 118 GPa, and single strains' stiffnesses move by up to 8%."]}}, {"method": "HSE06", "program": "our DFT code", "structure_from": "HSE06", "calculation": "small strains in HSE06", "notes": ["Our DFT code strained the relaxed crystal in HSE06. Its stresses are corrected for a coarse k-mesh by runs of r²SCAN."], "caution": "Some of these results are doubtful; see the notes after them.", "values": {"bulk modulus": 184, "isotropic shear modulus": 124, "isotropic Young's modulus": 304, "isotropic Poisson's ratio": 0.225}, "minus_measured": {"bulk modulus": 19, "isotropic shear modulus": 7, "isotropic Young's modulus": 18, "isotropic Poisson's ratio": 0.015}, "vCPU_hours": 3.9, "longest_run": "Our DFT code, HSE06 relaxation in a fixed cell for the elastic constants (8 atoms, 128 k-points, 5 steps): 2.3 min on 16 vCPUs (Intel Xeon)", "notes_on_the_results": {"notes": ["With 162 k-points on the coarse mesh in place of 128, the bulk and shear moduli are 184 and 126 GPa, and single strains' stiffnesses move by up to 4%."]}}, {"method": "HSE06+D3", "program": "our DFT code", "structure_from": "HSE06+D3", "calculation": "small strains in HSE06", "notes": ["Our DFT code strained the relaxed crystal in HSE06+D3. Its stresses are corrected for a coarse k-mesh by runs of r²SCAN+rVV10."], "caution": "Some of these results are doubtful; see the notes after them.", "values": {"bulk modulus": 207, "isotropic shear modulus": 134, "isotropic Young's modulus": 330, "isotropic Poisson's ratio": 0.234}, "minus_measured": {"bulk modulus": 42, "isotropic shear modulus": 17, "isotropic Young's modulus": 44, "isotropic Poisson's ratio": 0.024}, "vCPU_hours": 3.5, "longest_run": "Our DFT code, HSE06+D3 relaxation in a fixed cell for the elastic constants (8 atoms, 128 k-points, 5 steps): 1.9 min on 16 vCPUs (AMD EPYC)", "notes_on_the_results": {"notes": ["With 162 k-points on the coarse mesh in place of 128, the bulk and shear moduli are 207 and 136 GPa, and single strains' stiffnesses move by up to 4%."]}}, {"method": "HSEsol", "program": "our DFT code", "structure_from": "HSEsol", "calculation": "small strains in a hybrid", "notes": ["Our DFT code strained the relaxed crystal in HSEsol. Its stresses are corrected for a coarse k-mesh by runs of r²SCAN."], "caution": "Some of these results are doubtful; see the notes after them.", "values": {"bulk modulus": 191, "isotropic shear modulus": 129, "isotropic Young's modulus": 315, "isotropic Poisson's ratio": 0.225}, "minus_measured": {"bulk modulus": 26, "isotropic shear modulus": 12, "isotropic Young's modulus": 29, "isotropic Poisson's ratio": 0.015}, "vCPU_hours": 4.0, "longest_run": "Our DFT code, HSEsol relaxation in a fixed cell for the elastic constants (8 atoms, 128 k-points, 5 steps): 2.3 min on 16 vCPUs (Intel Xeon)", "notes_on_the_results": {"notes": ["With 162 k-points on the coarse mesh in place of 128, the bulk and shear moduli are 191 and 130 GPa, and single strains' stiffnesses move by up to 4%."]}}, {"method": "PBE0", "program": "our DFT code", "structure_from": "PBE0", "calculation": "small strains in a hybrid", "notes": ["Our DFT code strained the relaxed crystal in PBE0. Its stresses are corrected for a coarse k-mesh by runs of r²SCAN."], "caution": "Some of these results are doubtful; see the notes after them.", "values": {"bulk modulus": 181, "isotropic shear modulus": 131, "isotropic Young's modulus": 316, "isotropic Poisson's ratio": 0.208}, "minus_measured": {"bulk modulus": 16, "isotropic shear modulus": 14, "isotropic Young's modulus": 30, "isotropic Poisson's ratio": -0.002}, "vCPU_hours": 4.9, "longest_run": "Our DFT code, PBE0 relaxation in a fixed cell for the elastic constants (8 atoms, 128 k-points, 6 steps): 8.3 min on 16 vCPUs (Intel Xeon)", "notes_on_the_results": {"notes": ["With 162 k-points on the coarse mesh in place of 128, the bulk and shear moduli are 181 and 133 GPa, and single strains' stiffnesses move by up to 8%."]}}, {"method": "r²SCAN0", "program": "our DFT code", "structure_from": "r²SCAN0", "calculation": "small strains in a hybrid", "notes": ["Our DFT code strained the relaxed crystal in r²SCAN0. Its stresses are corrected for a coarse k-mesh by runs of r²SCAN."], "caution": "Some of these results are doubtful; see the notes after them.", "values": {"bulk modulus": 191, "isotropic shear modulus": 112, "isotropic Young's modulus": 281, "isotropic Poisson's ratio": 0.255}, "minus_measured": {"bulk modulus": 26, "isotropic shear modulus": -5, "isotropic Young's modulus": -5, "isotropic Poisson's ratio": 0.045}, "vCPU_hours": 4.3, "longest_run": "Our DFT code, r²SCAN0 relaxation in a fixed cell for the elastic constants (8 atoms, 128 k-points, 5 steps): 5.3 min on 16 vCPUs (Intel Xeon)", "notes_on_the_results": {"notes": ["With 162 k-points on the coarse mesh in place of 128, the bulk and shear moduli are 192 and 127 GPa, and single strains' stiffnesses move by up to 39%."]}}, {"method": "r²SCANh", "program": "our DFT code", "structure_from": "r²SCANh", "calculation": "small strains in a hybrid", "notes": ["Our DFT code strained the relaxed crystal in r²SCANh. Its stresses are corrected for a coarse k-mesh by runs of r²SCAN."], "caution": "Some of these results are doubtful; see the notes after them.", "values": {"bulk modulus": 187, "isotropic shear modulus": 119, "isotropic Young's modulus": 294, "isotropic Poisson's ratio": 0.238}, "minus_measured": {"bulk modulus": 22, "isotropic shear modulus": 2, "isotropic Young's modulus": 8, "isotropic Poisson's ratio": 0.028}, "vCPU_hours": 3.3, "longest_run": "Our DFT code, r²SCANh relaxation in a fixed cell for the elastic constants (8 atoms, 128 k-points, 3 steps): 2.0 min on 16 vCPUs (AMD EPYC)", "notes_on_the_results": {"notes": ["With 162 k-points on the coarse mesh in place of 128, the bulk and shear moduli are 187 and 121 GPa, and single strains' stiffnesses move by up to 5%."]}}]}, "notes_on_the_results": {"notes_on_several_methods": [{"methods": ["B3LYP", "HSE06", "HSE06+D3", "HSEsol", "PBE0", "r²SCAN0", "r²SCANh"], "note": "r²SCAN has next to no gap there, so that correction is rough."}]}}